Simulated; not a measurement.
{"formula": "SrMn2As2", "space_group": "P-3m1", "property": "magnetic order and moments", "units": {"spin moment of Mn": "μB"}, "notes": ["A real order can be non-collinear, or repeat over a longer distance than any of the few arrangements that are calculated.", "An ordered moment that is measured by neutrons includes the orbital part, and in an antiferromagnet is lowered by zero-point fluctuations of the spins, while a calculated one is the spin within a sphere.", "An atom's calculated moment is the spin within a sphere whose radius is about 0.4 of its shortest bond. That isn't what is measured: in an ionic crystal it leaves out part of the ion's spin, a tenth in one test. So no difference from a measured moment is worked out.", "A calculated order is given here only by its sort, so an antiferromagnetic one may have another pattern than the measured one.", "A hybrid's magnetic order is among a few collinear orders from r²SCAN's search.", "A ground state's spin moment of Mn is of the spin within an atomic sphere.", "A ground state's magnetic order is among collinear orders.", "The starting structure is a calculated one from the Materials Project, with 5 atoms in the primitive cell.", "The ground states with a U are in PBE+U (U = 3.9 eV on Mn).", "Each ground state has the lowest of a few collinear magnetic orders, which needn't be the real crystal's.", "A method without structure_from relaxed the crystal itself. Its time sums all of its runs on this crystal, with any search of magnetic orders. A method with structure_from starts from that ground state, whose runs its time leaves out, and so does one with relaxed_again_from, which then relaxes the crystal by its own method. Runs on elements and free atoms, which many crystals share, are mostly left out too. Machines differ, so like runs' times can differ severalfold. K-points are counted before symmetry."], "caution": "Some of these results are doubtful; see the notes after them.", "measured": [{"quantity": "magnetic order", "value": "antiferromagnetic", "conditions": "collinear, with each Mn antiparallel to all its nearest neighbours, at 5 K, by neutron diffraction, on a single crystal", "source": "Das et al., arXiv:1605.02004, 2016"}, {"quantity": "ordered moment of Mn", "value": 3.6, "conditions": "give or take 0.2, at 5 K, by neutron diffraction, on a single crystal", "source": "Das et al., arXiv:1605.02004, 2016"}], "calculated": {"the local density approximation": [{"method": "LDA", "program": "our DFT code", "values": {"magnetic order": "antiferromagnetic", "spin moment of Mn": 2.74}, "vCPU_hours": 0.58, "longest_run": "Our DFT code, LDA single point with band energies (5 atoms, 1,029 k-points, bands at 320 k-points, spin-polarised): 23 s on 16 vCPUs (Intel Xeon)"}], "GGAs": [{"method": "AM05", "program": "VASP 6.6.1", "values": {"magnetic order": "antiferromagnetic", "spin moment of Mn": 3.27}}, {"method": "BLYP", "program": "our DFT code", "values": {"magnetic order": "antiferromagnetic", "spin moment of Mn": 3.63}, "vCPU_hours": 0.63, "longest_run": "Our DFT code, BLYP single point with band energies (5 atoms, 1,176 k-points, bands at 238 k-points, spin-polarised): 22 s on 16 vCPUs (Intel Xeon)"}, {"method": "PBE", "program": "our DFT code", "values": {"magnetic order": "antiferromagnetic", "spin moment of Mn": 3.55}, "vCPU_hours": 1.1, "longest_run": "Our DFT code, PBE relaxation (10 atoms, 200 k-points, spin-polarised, 6 steps): 33 s on 16 vCPUs (AMD EPYC)"}, {"method": "PBEsol", "program": "our DFT code", "values": {"magnetic order": "antiferromagnetic", "spin moment of Mn": 3.27}, "vCPU_hours": 0.61, "longest_run": "Our DFT code, PBEsol single point (10 atoms, 676 k-points, spin-polarised): 17 s on 16 vCPUs (Intel Xeon)"}, {"method": "revPBE", "program": "our DFT code", "values": {"magnetic order": "antiferromagnetic", "spin moment of Mn": 3.71}, "vCPU_hours": 0.93, "longest_run": "Our DFT code, revPBE single point (20 atoms, 144 k-points, spin-polarised, light settings): 34 s on 16 vCPUs (Intel Xeon)"}, {"method": "RPBE", "program": "our DFT code", "values": {"magnetic order": "antiferromagnetic", "spin moment of Mn": 3.76}, "vCPU_hours": 0.37, "longest_run": "Our DFT code, RPBE relaxation (5 atoms, 405 k-points, spin-polarised, 12 steps): 20 s on 4 vCPUs (AMD EPYC)"}], "GGAs with dispersion forces": [{"method": "BEEF-vdW", "program": "VASP 6.6.1", "caution": "Some of these results are doubtful; see the notes after them.", "values": {"magnetic order": "antiferromagnetic", "spin moment of Mn": 3.83}}, {"method": "optB86b-vdW", "program": "VASP 6.6.1", "values": {"magnetic order": "antiferromagnetic", "spin moment of Mn": 3.48}}, {"method": "optB88-vdW", "program": "VASP 6.6.1", "values": {"magnetic order": "antiferromagnetic", "spin moment of Mn": 3.53}}, {"method": "PBE+D3", "program": "our DFT code", "values": {"magnetic order": "antiferromagnetic", "spin moment of Mn": 3.41}, "vCPU_hours": 0.54, "longest_run": "Our DFT code, PBE+D3 single point with band energies (5 atoms, 972 k-points, bands at 238 k-points, spin-polarised): 27 s on 4 vCPUs (AMD EPYC)"}, {"method": "rev-vdW-DF2", "program": "VASP 6.6.1", "values": {"magnetic order": "antiferromagnetic", "spin moment of Mn": 3.46}}, {"method": "revPBE+D3", "program": "our DFT code", "values": {"magnetic order": "antiferromagnetic", "spin moment of Mn": 3.47}, "vCPU_hours": 0.8, "longest_run": "Our DFT code, revPBE+D3 single point with band energies (5 atoms, 972 k-points, bands at 765 k-points, spin-polarised): 32 s on 16 vCPUs (AMD EPYC)"}, {"method": "rVV10", "program": "VASP 6.6.1", "values": {"magnetic order": "antiferromagnetic", "spin moment of Mn": 3.47}}, {"method": "vdW-DF-cx", "program": "VASP 6.6.1", "values": {"magnetic order": "antiferromagnetic", "spin moment of Mn": 3.44}}, {"method": "vdW-DF2", "program": "VASP 6.6.1", "values": {"magnetic order": "antiferromagnetic", "spin moment of Mn": 3.7}}, {"method": "vdW-DF3-opt2", "program": "VASP 6.6.1", "values": {"magnetic order": "antiferromagnetic", "spin moment of Mn": 3.42}}], "meta-GGAs": [{"method": "LAK", "program": "VASP 6.6.1", "caution": "Some of these results are doubtful; see the notes after them.", "values": {"magnetic order": "antiferromagnetic", "spin moment of Mn": 4.2}, "notes_on_the_results": {"notes": ["The order that is lowest in the list has no final run to set against this one, so the pattern of the opposed spins is in doubt."]}}, {"method": "MS2", "program": "VASP 6.6.1", "values": {"magnetic order": "antiferromagnetic", "spin moment of Mn": 3.9}}, {"method": "revTPSS", "program": "VASP 6.6.1", "values": {"magnetic order": "antiferromagnetic", "spin moment of Mn": 3.66}}, {"method": "r²SCAN", "program": "our DFT code", "caution": "Some of these results are doubtful; see the notes after them.", "values": {"magnetic order": "antiferromagnetic", "spin moment of Mn": 4.07}, "vCPU_hours": 0.49, "longest_run": "Our DFT code, r²SCAN single point with band energies (5 atoms, 375 k-points, bands at 139 k-points, spin-polarised): 22 s on 4 vCPUs (AMD EPYC)"}, {"method": "r²SCAN", "program": "VASP 6.6.1", "caution": "Some of these results are doubtful; see the notes after them.", "values": {"magnetic order": "antiferromagnetic", "spin moment of Mn": 4.08}}, {"method": "r²SCAN+D4", "program": "our DFT code", "caution": "Some of these results are doubtful; see the notes after them.", "values": {"magnetic order": "antiferromagnetic", "spin moment of Mn": 4.1}, "vCPU_hours": 0.5, "longest_run": "Our DFT code, r²SCAN+D4 single point with band energies (5 atoms, 375 k-points, bands at 139 k-points, spin-polarised): 21 s on 4 vCPUs (AMD EPYC)"}, {"method": "r²SCAN+rVV10", "program": "our DFT code", "values": {"magnetic order": "antiferromagnetic", "spin moment of Mn": 4.05}, "vCPU_hours": 0.6, "longest_run": "Our DFT code, r²SCAN+rVV10 single point (20 atoms, 80 k-points, spin-polarised, light settings): 16 s on 16 vCPUs (Intel Xeon)"}, {"method": "SCAN", "program": "VASP 6.6.1", "values": {"magnetic order": "antiferromagnetic", "spin moment of Mn": 4.01}}], "functionals with a Hubbard U": [{"method": "PBE+U", "program": "our DFT code", "values": {"magnetic order": "antiferromagnetic", "spin moment of Mn": 4.4}, "vCPU_hours": 0.32, "longest_run": "Our DFT code, PBE+U single point with band energies (5 atoms, 375 k-points, bands at 139 k-points, spin-polarised): 18 s on 4 vCPUs (AMD EPYC)"}], "hybrid functionals": [{"method": "B3LYP", "program": "our DFT code", "values": {"magnetic order": "antiferromagnetic", "spin moment of Mn": 4.26}, "vCPU_hours": 1.9, "longest_run": "Our DFT code, B3LYP relaxation (5 atoms, 75 k-points, spin-polarised, 5 steps): 1.7 min on 16 vCPUs (Intel Xeon)"}, {"method": "HSE06", "program": "our DFT code", "values": {"magnetic order": "antiferromagnetic", "spin moment of Mn": 4.33}, "vCPU_hours": 1.7, "longest_run": "Our DFT code, HSE06 relaxation (5 atoms, 75 k-points, spin-polarised, 5 steps): 50 s on 16 vCPUs (AMD EPYC)"}, {"method": "HSEsol", "program": "our DFT code", "qualified_as": {"magnetic order": "its energy against the other sort of order wasn't established"}, "values": {"magnetic order": "antiferromagnetic", "spin moment of Mn": 4.27}, "vCPU_hours": 2.3, "longest_run": "Our DFT code, HSEsol relaxation (5 atoms, 75 k-points, spin-polarised, 5 steps): 1.9 min on 16 vCPUs (AMD EPYC)"}, {"method": "PBE0", "program": "our DFT code", "values": {"magnetic order": "antiferromagnetic", "spin moment of Mn": 4.33}, "vCPU_hours": 1.8, "longest_run": "Our DFT code, PBE0 relaxation (5 atoms, 75 k-points, spin-polarised, 5 steps): 59 s on 16 vCPUs (Intel Xeon)"}, {"method": "r²SCAN0", "program": "our DFT code", "values": {"magnetic order": "antiferromagnetic", "spin moment of Mn": 4.43}, "vCPU_hours": 1.5, "longest_run": "Our DFT code, r²SCAN0 relaxation (5 atoms, 75 k-points, spin-polarised, 5 steps): 38 s on 16 vCPUs (AMD EPYC)"}, {"method": "r²SCANh", "program": "our DFT code", "values": {"magnetic order": "antiferromagnetic", "spin moment of Mn": 4.26}, "vCPU_hours": 1.4, "longest_run": "Our DFT code, r²SCANh single point (5 atoms, 75 k-points, spin-polarised): 30 s on 16 vCPUs (Intel Xeon)"}]}, "without_a_value": [{"methods": ["OFR2 in VASP"], "why": "It gave no result. The electrons did not reach self-consistency."}], "notes_on_the_results": {"notes_on_several_methods": [{"methods": ["BEEF-vdW", "LAK", "r²SCAN", "r²SCAN+D4"], "note": "By our own fit to the orders' energies, the couplings compete. So a non-collinear order, which this search leaves out, may be lower."}]}}